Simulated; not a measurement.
{"formula": "RbMnF3", "space_group": "Pm-3m", "property": "permittivity and refractive index", "units": {}, "notes": ["A static permittivity can change greatly with temperature where a phonon is soft.", "An index that is measured with visible or near-infrared light lies above its long-wavelength limit, and the more so the nearer the light is to the gap.", "The starting structure is a calculated one from the Materials Project, with 5 atoms in the primitive cell.", "The ground states with a U are in r²SCAN+U (U = 1.7 eV on Mn) and PBE+U (U = 3.9 eV on Mn).", "Each ground state has the lowest of a few collinear magnetic orders, which needn't be the real crystal's.", "A method without structure_from relaxed the crystal itself. Its time sums all of its runs on this crystal, with any search of magnetic orders. A method with structure_from starts from that ground state, whose runs its time leaves out, and so does one with relaxed_again_from, which then relaxes the crystal by its own method. Runs on elements and free atoms, which many crystals share, are mostly left out too. Machines differ, so like runs' times can differ severalfold. K-points are counted before symmetry."], "measured": [{"quantity": "static permittivity", "value": 7.1, "conditions": "at room temperature, by far-infrared reflectivity, on a single crystal", "source": "arXiv:2110.13026, 2021"}, {"quantity": "electronic permittivity", "value": 2.09, "conditions": "at room temperature, by infrared reflectivity, on a single crystal", "source": "arXiv:2110.13026, 2021"}, {"quantity": "refractive index", "value": 1.483, "conditions": "on a powder", "source": "Swanson et al., NBS Monograph 25, Section 5, 1967"}], "calculated": {"the local density approximation": [{"method": "LDA", "program": "our DFT code", "structure_from": "LDA", "calculation": "the dielectric response", "magnetic_order_of_its_ground_state": "antiferromagnetic", "qualified_as": {"refractive index": "of the electrons alone, at long wavelengths; where the measurement's wavelength isn't given"}, "values": {"static permittivity": 9.31, "electronic permittivity": 3.02, "refractive index": 1.74}, "minus_measured": {"static permittivity": 2.21, "electronic permittivity": 0.93}, "vCPU_hours": 0.21, "longest_run": "Our DFT code, LDA DFPT Γ-point phonons, permittivity and Born charges with their ground state (10 atoms, 5×5×5 k-mesh, 6×6×6 k-mesh for the field's response in a reduced basis, spin-polarised): 47 s on 16 vCPUs (AMD EPYC)"}], "GGAs": [{"method": "BLYP", "program": "our DFT code", "structure_from": "BLYP", "calculation": "the dielectric response", "magnetic_order_of_its_ground_state": "antiferromagnetic", "qualified_as": {"refractive index": "of the electrons alone, at long wavelengths; where the measurement's wavelength isn't given"}, "values": {"static permittivity": 10.9, "electronic permittivity": 2.62, "refractive index": 1.62}, "minus_measured": {"static permittivity": 3.8, "electronic permittivity": 0.53}, "vCPU_hours": 0.27, "longest_run": "Our DFT code, BLYP DFPT Γ-point phonons, permittivity and Born charges with their ground state (10 atoms, 5×5×5 k-mesh, 6×6×6 k-mesh for the field's response in a reduced basis, spin-polarised): 61 s on 16 vCPUs (AMD EPYC)"}, {"method": "PBE", "program": "our DFT code", "structure_from": "PBE", "calculation": "the dielectric response", "magnetic_order_of_its_ground_state": "antiferromagnetic", "qualified_as": {"refractive index": "of the electrons alone, at long wavelengths; where the measurement's wavelength isn't given"}, "values": {"static permittivity": 10.4, "electronic permittivity": 2.64, "refractive index": 1.63}, "minus_measured": {"static permittivity": 3.3, "electronic permittivity": 0.55}, "vCPU_hours": 0.26, "longest_run": "Our DFT code, PBE DFPT Γ-point phonons, permittivity and Born charges with their ground state (10 atoms, 5×5×5 k-mesh, 6×6×6 k-mesh for the field's response in a reduced basis, spin-polarised): 59 s on 16 vCPUs (AMD EPYC)"}, {"method": "PBEsol", "program": "our DFT code", "structure_from": "PBEsol", "calculation": "the dielectric response", "magnetic_order_of_its_ground_state": "antiferromagnetic", "qualified_as": {"refractive index": "of the electrons alone, at long wavelengths; where the measurement's wavelength isn't given"}, "values": {"static permittivity": 9.67, "electronic permittivity": 2.8, "refractive index": 1.67}, "minus_measured": {"static permittivity": 2.57, "electronic permittivity": 0.71}, "vCPU_hours": 0.3, "longest_run": "Our DFT code, PBEsol DFPT Γ-point phonons, permittivity and Born charges with their ground state (10 atoms, 5×5×5 k-mesh, 6×6×6 k-mesh for the field's response in a reduced basis, spin-polarised): 68 s on 16 vCPUs (AMD EPYC)"}, {"method": "PBEsol", "program": "our DFT code", "structure_from": "r²SCAN+U", "calculation": "the electrons' response", "magnetic_order_of_its_ground_state": "antiferromagnetic", "qualified_as": {"electronic permittivity": "on the structure from r²SCAN+U", "refractive index": "on the structure from r²SCAN+U, of the electrons alone, at long wavelengths; where the measurement's wavelength isn't given"}, "values": {"electronic permittivity": 2.76, "refractive index": 1.66}, "minus_measured": {"electronic permittivity": 0.67}, "vCPU_hours": 0.058, "longest_run": "Our DFT code, PBEsol DFPT permittivity and Born charges with their ground state (10 atoms, 4×4×4 k-mesh, 4×4×4 k-mesh for the field's response in a reduced basis, spin-polarised): 49 s on 4 vCPUs (AMD EPYC)"}, {"method": "revPBE", "program": "our DFT code", "structure_from": "revPBE", "calculation": "the dielectric response", "magnetic_order_of_its_ground_state": "antiferromagnetic", "qualified_as": {"refractive index": "of the electrons alone, at long wavelengths; where the measurement's wavelength isn't given"}, "values": {"static permittivity": 11.6, "electronic permittivity": 2.53, "refractive index": 1.59}, "minus_measured": {"static permittivity": 4.5, "electronic permittivity": 0.44}, "vCPU_hours": 0.15, "longest_run": "Our DFT code, revPBE DFPT Γ-point phonons, permittivity and Born charges with their ground state (10 atoms, 4×4×4 k-mesh, spin-polarised): 34 s on 16 vCPUs (AMD EPYC)"}, {"method": "RPBE", "program": "our DFT code", "structure_from": "RPBE", "calculation": "the dielectric response", "magnetic_order_of_its_ground_state": "antiferromagnetic", "qualified_as": {"refractive index": "of the electrons alone, at long wavelengths; where the measurement's wavelength isn't given"}, "values": {"static permittivity": 11.9, "electronic permittivity": 2.5, "refractive index": 1.58}, "minus_measured": {"static permittivity": 4.8, "electronic permittivity": 0.41}, "vCPU_hours": 0.12, "longest_run": "Our DFT code, RPBE DFPT Γ-point phonons, permittivity and Born charges with their ground state (10 atoms, 4×4×4 k-mesh, spin-polarised): 27 s on 16 vCPUs (AMD EPYC)"}], "GGAs with dispersion forces": [{"method": "PBE+D3", "program": "our DFT code", "structure_from": "PBE+D3", "calculation": "the dielectric response", "magnetic_order_of_its_ground_state": "antiferromagnetic", "qualified_as": {"refractive index": "of the electrons alone, at long wavelengths; where the measurement's wavelength isn't given"}, "values": {"static permittivity": 9.77, "electronic permittivity": 2.67, "refractive index": 1.63}, "minus_measured": {"static permittivity": 2.67, "electronic permittivity": 0.58}, "vCPU_hours": 0.33, "longest_run": "Our DFT code, PBE+D3 DFPT Γ-point phonons, permittivity and Born charges with their ground state (10 atoms, 5×5×5 k-mesh, 6×6×6 k-mesh for the field's response in a reduced basis, spin-polarised): 75 s on 16 vCPUs (AMD EPYC)"}, {"method": "revPBE+D3", "program": "our DFT code", "structure_from": "revPBE+D3", "calculation": "the dielectric response", "magnetic_order_of_its_ground_state": "antiferromagnetic", "qualified_as": {"refractive index": "of the electrons alone, at long wavelengths; where the measurement's wavelength isn't given"}, "values": {"static permittivity": 10.0, "electronic permittivity": 2.58, "refractive index": 1.61}, "minus_measured": {"static permittivity": 2.9, "electronic permittivity": 0.49}, "vCPU_hours": 0.088, "longest_run": "Our DFT code, revPBE+D3 DFPT Γ-point phonons, permittivity and Born charges with their ground state (10 atoms, 4×4×4 k-mesh, spin-polarised): 79 s on 4 vCPUs (AMD EPYC)"}], "meta-GGAs": [{"method": "r²SCAN+D3, with HSE06's ε∞", "program": "our DFT code", "structure_from": "r²SCAN+D3", "calculation": "the dielectric response", "magnetic_order_of_its_ground_state": "antiferromagnetic", "values": {"static permittivity": 7.78}, "minus_measured": {"static permittivity": 0.68}, "vCPU_hours": 0.7, "longest_run": "Our DFT code, r²SCAN+D3 single point with Berry-phase polarisation (10 atoms, 4×4×4 k-mesh, spin-polarised): 49 s on 4 vCPUs (Intel Xeon)", "time_is_shared_with": ["HSE06"]}, {"method": "r²SCAN+D4, with HSE06's ε∞", "program": "our DFT code", "structure_from": "r²SCAN+D4", "calculation": "the dielectric response", "magnetic_order_of_its_ground_state": "antiferromagnetic", "values": {"static permittivity": 7.88}, "minus_measured": {"static permittivity": 0.78}, "vCPU_hours": 0.9, "longest_run": "Our DFT code, r²SCAN+D4 finite-difference Γ-point phonons with their ground state (10 atoms, 4×4×4 k-mesh, spin-polarised): 1.7 min on 16 vCPUs (Intel Xeon)", "time_is_shared_with": ["HSE06"]}, {"method": "r²SCAN+rVV10, with HSE06's ε∞", "program": "our DFT code", "structure_from": "r²SCAN+rVV10", "calculation": "the dielectric response", "magnetic_order_of_its_ground_state": "antiferromagnetic", "values": {"static permittivity": 7.65}, "minus_measured": {"static permittivity": 0.55}, "vCPU_hours": 1.1, "longest_run": "Our DFT code, r²SCAN+rVV10 finite-difference Γ-point phonons with their ground state (10 atoms, 4×4×4 k-mesh, spin-polarised): 2.3 min on 16 vCPUs (AMD EPYC)", "time_is_shared_with": ["HSE06"]}, {"method": "r²SCAN, with HSE06's ε∞", "program": "our DFT code", "structure_from": "r²SCAN", "calculation": "the dielectric response", "magnetic_order_of_its_ground_state": "antiferromagnetic", "values": {"static permittivity": 7.95}, "minus_measured": {"static permittivity": 0.85}, "vCPU_hours": 0.65, "longest_run": "Our DFT code, r²SCAN single point with Berry-phase polarisation (10 atoms, 4×4×4 k-mesh, spin-polarised): 65 s on 4 vCPUs (Intel Xeon)", "time_is_shared_with": ["HSE06"]}], "functionals with a Hubbard U": [{"method": "PBE+U", "program": "our DFT code", "structure_from": "PBE+U", "calculation": "the dielectric response", "magnetic_order_of_its_ground_state": "antiferromagnetic", "qualified_as": {"refractive index": "of the electrons alone, at long wavelengths; where the measurement's wavelength isn't given"}, "values": {"static permittivity": 9.67, "electronic permittivity": 2.36, "refractive index": 1.54}, "minus_measured": {"static permittivity": 2.57, "electronic permittivity": 0.27}, "vCPU_hours": 0.099, "longest_run": "Our DFT code, PBE+U DFPT Γ-point phonons, permittivity and Born charges with their ground state (10 atoms, 4×4×4 k-mesh, spin-polarised): 89 s on 4 vCPUs (AMD EPYC)"}, {"method": "PBEsol+U", "program": "our DFT code", "relaxed_again_from": "r²SCAN+U", "calculation": "the dielectric response", "magnetic_order_of_its_ground_state": "antiferromagnetic", "qualified_as": {"static permittivity": "on the crystal relaxed again in that, with a U of 3.9 eV on Mn", "electronic permittivity": "on the crystal relaxed again in that, with a U of 3.9 eV on Mn", "refractive index": "of the electrons alone, at long wavelengths, on the crystal relaxed again in that, with a U of 3.9 eV on Mn; where the measurement's wavelength isn't given"}, "values": {"static permittivity": 9.28, "electronic permittivity": 2.45, "refractive index": 1.56}, "minus_measured": {"static permittivity": 2.18, "electronic permittivity": 0.36}, "vCPU_hours": 0.23, "longest_run": "Our DFT code, PBEsol+U DFPT Γ-point phonons, permittivity and Born charges with their ground state (10 atoms, 4×4×4 k-mesh, spin-polarised): 2.5 min on 4 vCPUs (Intel Xeon)"}, {"method": "PBEsol+U", "program": "VASP 6.6.1", "relaxed_again_from": "r²SCAN+U", "calculation": "the dielectric response", "magnetic_order_of_its_ground_state": "antiferromagnetic", "qualified_as": {"static permittivity": "on the crystal relaxed again in that", "electronic permittivity": "on the crystal relaxed again in that", "refractive index": "of the electrons alone, at long wavelengths, on the crystal relaxed again in that; where the measurement's wavelength isn't given"}, "notes": ["VASP calculated the response to a field by perturbation theory, and the vibrations at Γ from displacements in PBEsol+U, for the crystal as our DFT code relaxed it, in its magnetic order."], "values": {"static permittivity": 8.88, "electronic permittivity": 2.45, "refractive index": 1.57}, "minus_measured": {"static permittivity": 1.78, "electronic permittivity": 0.36}}, {"method": "r²SCAN+U with independent particles and r²SCAN+U's gap", "program": "our DFT code", "structure_from": "r²SCAN+U", "calculation": "an absorption spectrum", "magnetic_order_of_its_ground_state": "antiferromagnetic", "values": {"electronic permittivity": 2.36}, "minus_measured": {"electronic permittivity": 0.27}, "vCPU_hours": 0.13, "longest_run": "Our DFT code, r²SCAN+U single point with independent-particle optics (10 atoms, 6×6×6 k-mesh, 43 empty bands, spin-polarised): 94 s on 4 vCPUs (AMD EPYC)", "time_is_shared_with": ["r²SCAN+U with independent particles and r²SCAN+U's gap, at 589 nm", "r²SCAN+U with independent particles and r²SCAN+U's gap, at long wavelengths"]}, {"method": "r²SCAN+U with independent particles and r²SCAN+U's gap, at 589 nm", "program": "our DFT code", "structure_from": "r²SCAN+U", "calculation": "an absorption spectrum", "magnetic_order_of_its_ground_state": "antiferromagnetic", "qualified_as": {"refractive index": "where the measurement's wavelength isn't given"}, "values": {"refractive index": 1.55}, "vCPU_hours": 0.13, "longest_run": "Our DFT code, r²SCAN+U single point with independent-particle optics (10 atoms, 6×6×6 k-mesh, 43 empty bands, spin-polarised): 94 s on 4 vCPUs (AMD EPYC)", "time_is_shared_with": ["r²SCAN+U with independent particles and r²SCAN+U's gap", "r²SCAN+U with independent particles and r²SCAN+U's gap, at long wavelengths"]}, {"method": "r²SCAN+U with independent particles and r²SCAN+U's gap, at long wavelengths", "program": "our DFT code", "structure_from": "r²SCAN+U", "calculation": "an absorption spectrum", "magnetic_order_of_its_ground_state": "antiferromagnetic", "qualified_as": {"refractive index": "where the measurement's wavelength isn't given"}, "values": {"refractive index": 1.54}, "vCPU_hours": 0.13, "longest_run": "Our DFT code, r²SCAN+U single point with independent-particle optics (10 atoms, 6×6×6 k-mesh, 43 empty bands, spin-polarised): 94 s on 4 vCPUs (AMD EPYC)", "time_is_shared_with": ["r²SCAN+U with independent particles and r²SCAN+U's gap", "r²SCAN+U with independent particles and r²SCAN+U's gap, at 589 nm"]}, {"method": "r²SCAN+U, with HSE06's ε∞", "program": "our DFT code", "structure_from": "r²SCAN+U", "calculation": "the dielectric response", "magnetic_order_of_its_ground_state": "antiferromagnetic", "values": {"static permittivity": 7.86}, "minus_measured": {"static permittivity": 0.76}, "vCPU_hours": 0.72, "longest_run": "Our DFT code, r²SCAN+U finite-difference Γ-point phonons with their ground state (10 atoms, 4×4×4 k-mesh, spin-polarised): 71 s on 16 vCPUs (Intel Xeon)", "time_is_shared_with": ["HSE06"]}, {"method": "r²SCAN+U, with HSE06's ε∞", "program": "VASP 6.6.1", "structure_from": "r²SCAN+U", "calculation": "the dielectric response", "magnetic_order_of_its_ground_state": "antiferromagnetic", "qualified_as": {"static permittivity": "with our DFT code's ε∞"}, "notes": ["The repeat took the electronic permittivity from our DFT code, so it doesn't test that."], "values": {"static permittivity": 7.66}, "minus_measured": {"static permittivity": 0.56}}], "hybrid functionals": [{"method": "B3LYP", "program": "our DFT code", "structure_from": "B3LYP", "calculation": "the dielectric response", "magnetic_order_of_its_ground_state": "antiferromagnetic", "qualified_as": {"refractive index": "of the electrons alone, at long wavelengths; where the measurement's wavelength isn't given"}, "values": {"static permittivity": 8.88, "electronic permittivity": 2.27, "refractive index": 1.51}, "minus_measured": {"static permittivity": 1.78, "electronic permittivity": 0.18}, "vCPU_hours": 1.1, "longest_run": "Our DFT code, B3LYP DFPT Γ-point phonons with their ground state (10 atoms, 3×3×3 k-mesh, spin-polarised): 3.1 min on 16 vCPUs (AMD EPYC)"}, {"method": "HSE06", "program": "our DFT code", "structure_from": "r²SCAN+U", "calculation": "the dielectric response", "magnetic_order_of_its_ground_state": "antiferromagnetic", "qualified_as": {"electronic permittivity": "on the structure from r²SCAN+U", "refractive index": "on the structure from r²SCAN+U, of the electrons alone, at long wavelengths; where the measurement's wavelength isn't given"}, "values": {"electronic permittivity": 2.26, "refractive index": 1.5}, "minus_measured": {"electronic permittivity": 0.17}, "vCPU_hours": 0.21, "longest_run": "Our DFT code, HSE06 DFPT permittivity and Born charges with their ground state (10 atoms, 16 k-points, spin-polarised): 33 s on 16 vCPUs (AMD EPYC)", "time_is_shared_with": ["r²SCAN+U, with HSE06's ε∞"]}, {"method": "HSE06", "program": "our DFT code", "structure_from": "HSE06", "calculation": "the dielectric response", "magnetic_order_of_its_ground_state": "antiferromagnetic", "qualified_as": {"refractive index": "of the electrons alone, at long wavelengths; where the measurement's wavelength isn't given"}, "values": {"static permittivity": 8.57, "electronic permittivity": 2.25, "refractive index": 1.5}, "minus_measured": {"static permittivity": 1.47, "electronic permittivity": 0.16}, "vCPU_hours": 1.3, "longest_run": "Our DFT code, HSE06 DFPT Γ-point phonons with their ground state (10 atoms, 3×3×3 k-mesh, spin-polarised): 3.6 min on 16 vCPUs (AMD EPYC)"}, {"method": "HSE06", "program": "our DFT code", "structure_from": "r²SCAN", "calculation": "the dielectric response", "magnetic_order_of_its_ground_state": "antiferromagnetic", "qualified_as": {"electronic permittivity": "on the structure from r²SCAN", "refractive index": "on the structure from r²SCAN, of the electrons alone, at long wavelengths; where the measurement's wavelength isn't given"}, "values": {"electronic permittivity": 2.26, "refractive index": 1.5}, "minus_measured": {"electronic permittivity": 0.17}, "vCPU_hours": 0.22, "longest_run": "Our DFT code, HSE06 DFPT permittivity and Born charges with their ground state (10 atoms, 16 k-points, spin-polarised): 36 s on 16 vCPUs (Intel Xeon)", "time_is_shared_with": ["r²SCAN, with HSE06's ε∞"]}, {"method": "HSE06", "program": "our DFT code", "structure_from": "r²SCAN+rVV10", "calculation": "the dielectric response", "magnetic_order_of_its_ground_state": "antiferromagnetic", "qualified_as": {"electronic permittivity": "on the structure from r²SCAN+rVV10", "refractive index": "on the structure from r²SCAN+rVV10, of the electrons alone, at long wavelengths; where the measurement's wavelength isn't given"}, "values": {"electronic permittivity": 2.28, "refractive index": 1.51}, "minus_measured": {"electronic permittivity": 0.19}, "vCPU_hours": 0.18, "longest_run": "Our DFT code, HSE06 DFPT permittivity and Born charges with their ground state (10 atoms, 16 k-points, spin-polarised): 27 s on 16 vCPUs (AMD EPYC)", "time_is_shared_with": ["r²SCAN+rVV10, with HSE06's ε∞"]}, {"method": "HSE06", "program": "our DFT code", "structure_from": "r²SCAN+D3", "calculation": "the dielectric response", "magnetic_order_of_its_ground_state": "antiferromagnetic", "qualified_as": {"electronic permittivity": "on the structure from r²SCAN+D3", "refractive index": "on the structure from r²SCAN+D3, of the electrons alone, at long wavelengths; where the measurement's wavelength isn't given"}, "values": {"electronic permittivity": 2.27, "refractive index": 1.51}, "minus_measured": {"electronic permittivity": 0.18}, "vCPU_hours": 0.27, "longest_run": "Our DFT code, HSE06 single point (10 atoms, 16 k-points, spin-polarised): 30 s on 16 vCPUs (Intel Xeon)", "time_is_shared_with": ["r²SCAN+D3, with HSE06's ε∞"]}, {"method": "HSE06", "program": "our DFT code", "structure_from": "r²SCAN+D4", "calculation": "the dielectric response", "magnetic_order_of_its_ground_state": "antiferromagnetic", "qualified_as": {"electronic permittivity": "on the structure from r²SCAN+D4", "refractive index": "on the structure from r²SCAN+D4, of the electrons alone, at long wavelengths; where the measurement's wavelength isn't given"}, "values": {"electronic permittivity": 2.27, "refractive index": 1.51}, "minus_measured": {"electronic permittivity": 0.18}, "vCPU_hours": 0.26, "longest_run": "Our DFT code, HSE06 DFPT permittivity and Born charges with their ground state (10 atoms, 16 k-points, spin-polarised): 42 s on 16 vCPUs (Intel Xeon)", "time_is_shared_with": ["r²SCAN+D4, with HSE06's ε∞"]}, {"method": "HSE06+D3", "program": "our DFT code", "structure_from": "HSE06+D3", "calculation": "the dielectric response", "magnetic_order_of_its_ground_state": "antiferromagnetic", "qualified_as": {"refractive index": "of the electrons alone, at long wavelengths; where the measurement's wavelength isn't given"}, "values": {"static permittivity": 8.01, "electronic permittivity": 2.27, "refractive index": 1.51}, "minus_measured": {"static permittivity": 0.91, "electronic permittivity": 0.18}, "vCPU_hours": 0.85, "longest_run": "Our DFT code, HSE06+D3 DFPT Γ-point phonons with their ground state (10 atoms, 3×3×3 k-mesh, spin-polarised): 2.5 min on 16 vCPUs (AMD EPYC)"}, {"method": "HSEsol", "program": "our DFT code", "structure_from": "HSEsol", "calculation": "the dielectric response", "magnetic_order_of_its_ground_state": "antiferromagnetic", "qualified_as": {"refractive index": "of the electrons alone, at long wavelengths; where the measurement's wavelength isn't given"}, "values": {"static permittivity": 8.4, "electronic permittivity": 2.31, "refractive index": 1.52}, "minus_measured": {"static permittivity": 1.3, "electronic permittivity": 0.22}, "vCPU_hours": 4.7, "longest_run": "Our DFT code, HSEsol DFPT Γ-point phonons with their ground state (10 atoms, 4×4×4 k-mesh, spin-polarised): 8.5 min on 32 vCPUs (Intel Xeon)"}, {"method": "PBE0", "program": "our DFT code", "structure_from": "PBE0", "calculation": "the dielectric response", "magnetic_order_of_its_ground_state": "antiferromagnetic", "qualified_as": {"refractive index": "of the electrons alone, at long wavelengths; where the measurement's wavelength isn't given"}, "values": {"static permittivity": 8.59, "electronic permittivity": 2.25, "refractive index": 1.5}, "minus_measured": {"static permittivity": 1.49, "electronic permittivity": 0.16}, "vCPU_hours": 0.91, "longest_run": "Our DFT code, PBE0 DFPT Γ-point phonons with their ground state (10 atoms, 3×3×3 k-mesh, spin-polarised): 2.8 min on 16 vCPUs (AMD EPYC)"}, {"method": "r²SCAN+U with independent particles and HSE06's gap", "program": "our DFT code", "structure_from": "r²SCAN+U", "calculation": "an absorption spectrum", "magnetic_order_of_its_ground_state": "antiferromagnetic", "values": {"electronic permittivity": 2.27}, "minus_measured": {"electronic permittivity": 0.18}, "vCPU_hours": 0.26, "longest_run": "Our DFT code, r²SCAN+U single point with independent-particle optics (10 atoms, 6×6×6 k-mesh, 43 empty bands, spin-polarised): 91 s on 4 vCPUs (AMD EPYC)", "time_is_shared_with": ["r²SCAN+U with independent particles and HSE06's gap, at 589 nm", "r²SCAN+U with independent particles and HSE06's gap, at long wavelengths"]}, {"method": "r²SCAN+U with independent particles and HSE06's gap, at 589 nm", "program": "our DFT code", "structure_from": "r²SCAN+U", "calculation": "an absorption spectrum", "magnetic_order_of_its_ground_state": "antiferromagnetic", "qualified_as": {"refractive index": "where the measurement's wavelength isn't given"}, "values": {"refractive index": 1.52}, "vCPU_hours": 0.26, "longest_run": "Our DFT code, r²SCAN+U single point with independent-particle optics (10 atoms, 6×6×6 k-mesh, 43 empty bands, spin-polarised): 91 s on 4 vCPUs (AMD EPYC)", "time_is_shared_with": ["r²SCAN+U with independent particles and HSE06's gap", "r²SCAN+U with independent particles and HSE06's gap, at long wavelengths"]}, {"method": "r²SCAN+U with independent particles and HSE06's gap, at long wavelengths", "program": "our DFT code", "structure_from": "r²SCAN+U", "calculation": "an absorption spectrum", "magnetic_order_of_its_ground_state": "antiferromagnetic", "qualified_as": {"refractive index": "where the measurement's wavelength isn't given"}, "values": {"refractive index": 1.51}, "vCPU_hours": 0.26, "longest_run": "Our DFT code, r²SCAN+U single point with independent-particle optics (10 atoms, 6×6×6 k-mesh, 43 empty bands, spin-polarised): 91 s on 4 vCPUs (AMD EPYC)", "time_is_shared_with": ["r²SCAN+U with independent particles and HSE06's gap", "r²SCAN+U with independent particles and HSE06's gap, at 589 nm"]}], "GW and the Bethe–Salpeter equation": [{"method": "r²SCAN+U with independent particles and G₀W₀'s gap", "program": "Our DFT code; VASP 6.6.1", "structure_from": "r²SCAN+U", "calculation": "an absorption spectrum", "magnetic_order_of_its_ground_state": "antiferromagnetic", "values": {"electronic permittivity": 2.19}, "minus_measured": {"electronic permittivity": 0.1}}, {"method": "r²SCAN+U with independent particles and G₀W₀'s gap, at 589 nm", "program": "Our DFT code; VASP 6.6.1", "structure_from": "r²SCAN+U", "calculation": "an absorption spectrum", "magnetic_order_of_its_ground_state": "antiferromagnetic", "qualified_as": {"refractive index": "where the measurement's wavelength isn't given"}, "notes": ["A shift to G₀W₀'s gap, with no excitons to draw the absorption back down, tends to make the index and its dispersion too low, most where the gap is wide."], "values": {"refractive index": 1.49}}, {"method": "r²SCAN+U with independent particles and G₀W₀'s gap, at long wavelengths", "program": "Our DFT code; VASP 6.6.1", "structure_from": "r²SCAN+U", "calculation": "an absorption spectrum", "magnetic_order_of_its_ground_state": "antiferromagnetic", "qualified_as": {"refractive index": "where the measurement's wavelength isn't given"}, "notes": ["A shift to G₀W₀'s gap, with no excitons to draw the absorption back down, tends to make the index and its dispersion too low, most where the gap is wide."], "values": {"refractive index": 1.48}}]}, "without_a_value": [{"methods": ["the dielectric response, on r²SCANh in our DFT code"], "why": "It ran, and gave no value of this that we count. Its report says: A magnet's response isn't set up here in r²SCANh."}, {"methods": ["the dielectric response, on r²SCAN0 in our DFT code"], "why": "It ran, and gave no value of this that we count. Its report says: A magnet's response isn't set up here in r²SCAN0."}, {"methods": ["the electrons' response (functional: r2scan)"], "why": "Our set-up doesn't run it: The response to a field isn't set up here in r²SCAN for a magnet."}]}